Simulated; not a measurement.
{"formula": "Sb2O5", "space_group": "C2/c", "property": "formation and cohesive energy", "units": {"formation energy": "eV per atom", "cohesive energy": "eV per atom"}, "notes": ["A measured enthalpy of formation is usually for about 298 K, and from the elements in their standard states. It includes zero-point motion and the heat that the compound and its elements take up from 0 K, which a calculated formation energy leaves out.", "The measured volume is a single paper's, mostly at room temperature, and other papers' can differ from it by 1 or 2%.", "The starting structure is a measured one from the Crystallography Open Database, with 14 atoms in the primitive cell.", "This is the usual monoclinic Sb₂O₅. An early report has it as cubic.", "A method without structure_from relaxed the crystal itself. Its time sums all of its runs on this crystal, with any search of magnetic orders. A method with structure_from starts from that ground state, whose runs its time leaves out, and so does one with relaxed_again_from, which then relaxes the crystal by its own method. Runs on elements and free atoms, which many crystals share, are mostly left out too. Machines differ, so like runs' times can differ severalfold. K-points are counted before symmetry."], "measured": [{"quantity": "enthalpy of formation", "value": -1.439, "conditions": "at room temperature, taken here to be of the form with space group C2/c", "source": "quoted by Friedrich et al., arXiv:1811.08952, 2018"}, {"quantity": "cohesive energy", "value": 4.06, "conditions": "as an enthalpy, which we made from the first enthalpy of formation above and the elements' measured enthalpies of atomisation at 298 K", "source": "for the elements, Li, A Compendium of Geochemistry, 2000, Table I-2, mostly from the NBS tables of 1982; Cox et al., CODATA Key Values for Thermodynamics, 1989", "remark": "Vibrations, and the free atoms' spin–orbit coupling, usually put such a value below the cohesive energy that is calculated without them, most of all with light or with heavy elements."}], "calculated": {"learned potentials": [{"method": "MACE-MPA-0 (a learned potential that was trained on PBE), at its own relaxed structure and not DFT's", "program": "UPET 0.3.1; MACE 0.3.16; ASE 3.30", "values": {"formation energy": -1.189}, "minus_measured": {"formation energy": 0.25}, "vCPU_hours": 0.71, "longest_run": "The learned potentials MACE-MPA-0, PET-MAD, PET-OMat and PET-OMATPES, relaxation in each (66 atoms): 2.2 min on 4 vCPUs (Intel Xeon)", "time_is_shared_with": ["PET-MAD", "PET-OMATPES", "PET-OMat"]}, {"method": "PET-MAD (a learned potential that was trained on r²SCAN), at its own relaxed structure and not DFT's", "program": "UPET 0.3.1; MACE 0.3.16; ASE 3.30", "values": {"formation energy": -1.391}, "minus_measured": {"formation energy": 0.048}, "vCPU_hours": 0.71, "longest_run": "The learned potentials MACE-MPA-0, PET-MAD, PET-OMat and PET-OMATPES, relaxation in each (66 atoms): 2.2 min on 4 vCPUs (Intel Xeon)", "time_is_shared_with": ["PET-OMATPES", "PET-OMat", "MACE-MPA-0"]}, {"method": "PET-OMat (a learned potential that was trained on PBE), at its own relaxed structure and not DFT's", "program": "UPET 0.3.1; MACE 0.3.16; ASE 3.30", "values": {"formation energy": -1.237}, "minus_measured": {"formation energy": 0.202}, "vCPU_hours": 0.71, "longest_run": "The learned potentials MACE-MPA-0, PET-MAD, PET-OMat and PET-OMATPES, relaxation in each (66 atoms): 2.2 min on 4 vCPUs (Intel Xeon)", "time_is_shared_with": ["PET-MAD", "PET-OMATPES", "MACE-MPA-0"]}, {"method": "PET-OMATPES (a learned potential that was trained on r²SCAN), at its own relaxed structure and not DFT's", "program": "UPET 0.3.1; MACE 0.3.16; ASE 3.30", "values": {"formation energy": -1.437}, "minus_measured": {"formation energy": 0.002}, "vCPU_hours": 0.71, "longest_run": "The learned potentials MACE-MPA-0, PET-MAD, PET-OMat and PET-OMATPES, relaxation in each (66 atoms): 2.2 min on 4 vCPUs (Intel Xeon)", "time_is_shared_with": ["PET-MAD", "PET-OMat", "MACE-MPA-0"]}], "the local density approximation": [{"method": "LDA", "program": "our DFT code", "notes": ["Its PAW files were made for PBE, and in tests two programs' LDA formation energies typically differed by 0.01 eV per atom, and by 0.02 in oxides."], "values": {"formation energy": -1.561}, "minus_measured": {"formation energy": -0.122}, "volume_above_measured_percent": -0.7, "vCPU_hours": 0.11, "longest_run": "Our DFT code, LDA single point with band energies (14 atoms, 162 k-points, bands at 238 k-points): 12 s on 16 vCPUs (Intel Xeon)"}], "GGAs": [{"method": "BLYP", "program": "our DFT code", "values": {"formation energy": -1.103}, "minus_measured": {"formation energy": 0.336}, "volume_above_measured_percent": 10.4, "vCPU_hours": 0.12, "longest_run": "Our DFT code, BLYP single point (14 atoms, 243 k-points): 10 s on 4 vCPUs (AMD EPYC)"}, {"method": "PBE", "program": "VASP 6.6.1", "values": {"formation energy": -1.175}, "minus_measured": {"formation energy": 0.264}, "volume_above_measured_percent": 6.5}, {"method": "PBE", "program": "our DFT code", "values": {"formation energy": -1.184}, "minus_measured": {"formation energy": 0.255}, "volume_above_measured_percent": 6.4, "vCPU_hours": 0.11, "longest_run": "Our DFT code, PBE relaxation (14 atoms, 120 k-points, 7 steps): 9 s on 16 vCPUs (Intel Xeon)"}, {"method": "PBEsol", "program": "our DFT code", "values": {"formation energy": -1.304}, "minus_measured": {"formation energy": 0.135}, "volume_above_measured_percent": 2.3, "vCPU_hours": 0.13, "longest_run": "Our DFT code, PBEsol single point with band energies (14 atoms, 162 k-points, bands at 217 k-points): 17 s on 16 vCPUs (Intel Xeon)"}, {"method": "PBEsol", "program": "VASP 6.6.1", "values": {"formation energy": -1.299}, "minus_measured": {"formation energy": 0.14}, "volume_above_measured_percent": 2.5}, {"method": "revPBE", "program": "our DFT code", "values": {"formation energy": -1.019}, "minus_measured": {"formation energy": 0.42}, "volume_above_measured_percent": 8.9, "vCPU_hours": 0.16, "longest_run": "Our DFT code, revPBE single point with band energies (14 atoms, 147 k-points, bands at 237 k-points): 19 s on 16 vCPUs (Intel Xeon)"}, {"method": "RPBE", "program": "our DFT code", "values": {"formation energy": -1.01}, "minus_measured": {"formation energy": 0.429}, "volume_above_measured_percent": 9.8, "vCPU_hours": 0.13, "longest_run": "Our DFT code, RPBE single point with band energies (14 atoms, 147 k-points, bands at 237 k-points): 16 s on 16 vCPUs (Intel Xeon)"}], "GGAs with dispersion forces": [{"method": "BEEF-vdW", "program": "VASP 6.6.1", "values": {"formation energy": -1.182}, "minus_measured": {"formation energy": 0.257}, "volume_above_measured_percent": 7.5}, {"method": "optB86b-vdW", "program": "VASP 6.6.1", "values": {"formation energy": -1.35}, "minus_measured": {"formation energy": 0.089}, "volume_above_measured_percent": 3.7}, {"method": "optB88-vdW", "program": "VASP 6.6.1", "values": {"formation energy": -1.372}, "minus_measured": {"formation energy": 0.067}, "volume_above_measured_percent": 4.8}, {"method": "PBE+D3", "program": "our DFT code", "values": {"formation energy": -1.28}, "minus_measured": {"formation energy": 0.159}, "volume_above_measured_percent": 3.7, "vCPU_hours": 0.097, "longest_run": "Our DFT code, PBE+D3 single point (14 atoms, 240 k-points): 10 s on 4 vCPUs (AMD EPYC)"}, {"method": "rev-vdW-DF2", "program": "VASP 6.6.1", "values": {"formation energy": -1.324}, "minus_measured": {"formation energy": 0.115}, "volume_above_measured_percent": 4.0}, {"method": "revPBE+D3", "program": "our DFT code", "values": {"formation energy": -1.208}, "minus_measured": {"formation energy": 0.231}, "volume_above_measured_percent": 3.2, "vCPU_hours": 0.099, "longest_run": "Our DFT code, revPBE+D3 single point (14 atoms, 240 k-points): 9 s on 4 vCPUs (AMD EPYC)"}, {"method": "rVV10", "program": "VASP 6.6.1", "values": {"formation energy": -1.328}, "minus_measured": {"formation energy": 0.111}, "volume_above_measured_percent": 7.2}, {"method": "vdW-DF-cx", "program": "VASP 6.6.1", "values": {"formation energy": -1.313}, "minus_measured": {"formation energy": 0.126}, "volume_above_measured_percent": 2.8}, {"method": "vdW-DF2", "program": "VASP 6.6.1", "values": {"formation energy": -1.266}, "minus_measured": {"formation energy": 0.173}, "volume_above_measured_percent": 12.1}, {"method": "vdW-DF3-opt2", "program": "VASP 6.6.1", "values": {"formation energy": -1.363}, "minus_measured": {"formation energy": 0.076}, "volume_above_measured_percent": 3.5}, {"method": "BEEF-vdW, with its ensemble's spread", "program": "VASP 6.6.1", "relaxed_again_from": "r²SCAN", "uncertainty_of_the_calculation": {"formation energy": 0.16}, "values": {"formation energy": -1.182}, "minus_measured": {"formation energy": 0.257}}], "meta-GGAs": [{"method": "LAK", "program": "VASP 6.6.1", "values": {"formation energy": -1.411}, "minus_measured": {"formation energy": 0.028}, "volume_above_measured_percent": 3.7}, {"method": "MS2", "program": "VASP 6.6.1", "values": {"formation energy": -1.35}, "minus_measured": {"formation energy": 0.089}, "volume_above_measured_percent": 1.9}, {"method": "revTPSS", "program": "VASP 6.6.1", "notes": ["In our tests this functional took one or more elements, which it isn't run on, to energies that seem too low by over 0.1 eV per atom. A compound could do the same."], "values": {"formation energy": -1.301}, "minus_measured": {"formation energy": 0.138}, "volume_above_measured_percent": 3.1}, {"method": "r²SCAN", "program": "our DFT code", "values": {"formation energy": -1.415, "cohesive energy": 4.17}, "minus_measured": {"formation energy": 0.024, "cohesive energy": 0.11}, "volume_above_measured_percent": 1.4, "vCPU_hours": 0.11, "longest_run": "Our DFT code, r²SCAN single point (14 atoms, 240 k-points): 16 s on 4 vCPUs (AMD EPYC)"}, {"method": "r²SCAN", "program": "VASP 6.6.1", "values": {"formation energy": -1.402, "cohesive energy": 4.13}, "minus_measured": {"formation energy": 0.037, "cohesive energy": 0.07}, "volume_above_measured_percent": 1.7}, {"method": "r²SCAN", "program": "ABINIT 10.8.3", "notes": ["With this program's PAW files, the formation energies of some oxides, nitrides and fluorides lay 0.04 to 0.07 eV per atom from another program's in tests."], "values": {"formation energy": -1.425}, "minus_measured": {"formation energy": 0.014}, "volume_above_measured_percent": 1.0}, {"method": "r²SCAN+D3", "program": "our DFT code", "values": {"formation energy": -1.466}, "minus_measured": {"formation energy": -0.027}, "volume_above_measured_percent": 0.4, "vCPU_hours": 0.15, "longest_run": "Our DFT code, r²SCAN+D3 single point with band energies (14 atoms, 60 k-points, bands at 135 k-points): 19 s on 16 vCPUs (Intel Xeon)"}, {"method": "r²SCAN+D4", "program": "our DFT code", "values": {"formation energy": -1.474}, "minus_measured": {"formation energy": -0.035}, "volume_above_measured_percent": 0.5, "vCPU_hours": 0.1, "longest_run": "Our DFT code, r²SCAN+D4 single point (14 atoms, 240 k-points): 12 s on 4 vCPUs (AMD EPYC)"}, {"method": "r²SCAN+rVV10", "program": "our DFT code", "values": {"formation energy": -1.494, "cohesive energy": 4.33}, "minus_measured": {"formation energy": -0.055, "cohesive energy": 0.27}, "volume_above_measured_percent": 0.3, "vCPU_hours": 0.12, "longest_run": "Our DFT code, r²SCAN+rVV10 single point (14 atoms, 60 k-points, spin-polarised): 8 s on 4 vCPUs (AMD EPYC)"}, {"method": "SCAN", "program": "VASP 6.6.1", "values": {"formation energy": -1.33}, "minus_measured": {"formation energy": 0.109}, "volume_above_measured_percent": 1.5}, {"method": "r²SCAN+rVV10, corrected for spin–orbit coupling", "program": "our DFT code", "structure_from": "r²SCAN+rVV10", "spin_orbit_shift_from": {"formation energy": "r²SCAN+rVV10+SOC in our DFT code", "cohesive energy": "r²SCAN+rVV10+SOC in our DFT code"}, "values": {"formation energy": -1.482}, "minus_measured": {"formation energy": -0.043}, "vCPU_hours": 0.036, "longest_run": "Our DFT code, r²SCAN+rVV10+SOC single point with band energies (14 atoms, 48 k-points, bands at 12 k-points): 8 s on 16 vCPUs (Intel Xeon)"}, {"method": "r²SCAN, corrected for spin–orbit coupling", "program": "our DFT code", "structure_from": "r²SCAN", "spin_orbit_shift_from": {"formation energy": "r²SCAN+SOC in our DFT code", "cohesive energy": "r²SCAN+SOC in our DFT code"}, "values": {"formation energy": -1.403}, "minus_measured": {"formation energy": 0.036}, "vCPU_hours": 0.031, "longest_run": "Our DFT code, r²SCAN+SOC single point with band energies (14 atoms, 48 k-points, bands at 13 k-points): 7 s on 16 vCPUs (AMD EPYC)"}], "hybrid functionals": [{"method": "HSE06", "program": "our DFT code", "values": {"formation energy": -1.242}, "minus_measured": {"formation energy": 0.197}, "volume_above_measured_percent": 1.0, "vCPU_hours": 0.97, "longest_run": "Our DFT code, HSE06 single point with band energies (14 atoms, 100 k-points, bands at 3 k-points): 1.9 min on 16 vCPUs (Intel Xeon)"}, {"method": "HSE06", "program": "VASP 6.6.1", "values": {"formation energy": -1.233}, "minus_measured": {"formation energy": 0.206}, "volume_above_measured_percent": 1.1}, {"method": "HSE06+D3", "program": "our DFT code", "values": {"formation energy": -1.334}, "minus_measured": {"formation energy": 0.105}, "volume_above_measured_percent": -1.5, "vCPU_hours": 0.56, "longest_run": "Our DFT code, HSE06+D3 relaxation (14 atoms, 36 k-points, 6 steps): 38 s on 16 vCPUs (Intel Xeon)"}, {"method": "HSEsol", "program": "our DFT code", "values": {"formation energy": -1.344}, "minus_measured": {"formation energy": 0.095}, "volume_above_measured_percent": -1.4, "vCPU_hours": 1.0, "longest_run": "Our DFT code, HSEsol relaxation (14 atoms, 36 k-points, 6 steps): 2.5 min on 16 vCPUs (Intel Xeon)"}, {"method": "PBE0", "program": "our DFT code", "values": {"formation energy": -1.257}, "minus_measured": {"formation energy": 0.182}, "volume_above_measured_percent": 0.9, "vCPU_hours": 0.48, "longest_run": "Our DFT code, PBE0 single point with band energies (14 atoms, 100 k-points, bands at 3 k-points): 41 s on 16 vCPUs (Intel Xeon)"}, {"method": "r²SCAN0", "program": "our DFT code", "values": {"formation energy": -1.407}, "minus_measured": {"formation energy": 0.032}, "volume_above_measured_percent": -1.5, "vCPU_hours": 0.5, "longest_run": "Our DFT code, r²SCAN0 relaxation (14 atoms, 36 k-points, 7 steps): 46 s on 16 vCPUs (AMD EPYC)"}, {"method": "r²SCANh", "program": "our DFT code", "values": {"formation energy": -1.409}, "minus_measured": {"formation energy": 0.03}, "volume_above_measured_percent": 0.1, "vCPU_hours": 0.57, "longest_run": "Our DFT code, r²SCANh single point with band energies (14 atoms, 100 k-points, bands at 3 k-points): 36 s on 16 vCPUs (Intel Xeon)"}, {"method": "HSE06, corrected for spin–orbit coupling", "program": "our DFT code", "structure_from": "HSE06", "spin_orbit_shift_from": {"formation energy": "r²SCAN+SOC in our DFT code"}, "values": {"formation energy": -1.23}, "minus_measured": {"formation energy": 0.209}, "vCPU_hours": 0.6, "longest_run": "Our DFT code, HSE06+SOC single point with band energies (14 atoms, 30 k-points, bands at 1 k-point): 2.1 min on 16 vCPUs (Intel Xeon)"}], "the RPA": [{"method": "RPA", "program": "VASP 6.6.1", "structure_from": "r²SCAN", "uncertainty_of_the_calculation": {"formation energy": 0.03, "cohesive energy": 0.05}, "notes": ["The RPA's orbitals, r²SCAN's and not PBEsol's, were chosen here partly because they matched measured energies and volumes slightly better, in tests that may have included this crystal."], "values": {"formation energy": -1.42, "cohesive energy": 3.96}, "minus_measured": {"formation energy": 0.02, "cohesive energy": -0.1}}], "quantum Monte Carlo and coupled clusters": [{"method": "AFQMC", "program": "Our DFT code; VASP 6.6.1", "structure_from": "r²SCAN", "uncertainty_of_the_calculation": {"cohesive energy": 0.09}, "notes": ["Our DFT code calculated the energy by auxiliary-field quantum Monte Carlo (AFQMC) for the structure that r²SCAN relaxed, in a supercell of 14 atoms at one k-point, with a basis made from PBEsol's orbitals. VASP carried it to the infinite crystal by the random-phase approximation (RPA) on Hartree–Fock orbitals."], "values": {"cohesive energy": 4.13}, "minus_measured": {"cohesive energy": 0.07}}, {"method": "diffusion Monte Carlo", "program": "QMCPACK 4.4.0; Quantum ESPRESSO 7.5", "structure_from": "r²SCAN", "uncertainty_of_the_calculation": {"cohesive energy": 0.08}, "values": {"cohesive energy": 4.3}, "minus_measured": {"cohesive energy": 0.24}, "notes_on_the_results": {"notes": ["This set-up bound the one oxide of Sb in our tests too strongly, by 0.2 eV per atom, so the cohesive energy of Sb₂O₅ may be too high by as much."]}}]}, "without_a_value": [{"methods": ["B3LYP in our DFT code"], "why": "It ran, and gave no value of this that we count. Its report says: Elemental Sb couldn't be calculated in B3LYP, so there is no formation energy."}, {"methods": ["AM05 in VASP"], "why": "It ran, and gave no value of this that we count. Its report says: Elemental O couldn't be calculated in AM05, so there is no formation energy."}, {"methods": ["r²SCAN-L in VASP"], "why": "Our set-up doesn't run it."}, {"methods": ["OFR2 in VASP"], "why": "Our set-up doesn't run it."}]}